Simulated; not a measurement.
{"formula": "CaMoO4", "space_group": "I4_1/a", "property": "permittivity and refractive index", "units": {}, "notes": ["A static permittivity can change greatly with temperature where a phonon is soft.", "An index that is measured with visible or near-infrared light lies above its long-wavelength limit, and the more so the nearer the light is to the gap.", "The starting structure is a measured one from the Crystallography Open Database, with 12 atoms in the primitive cell.", "The ground states with a U are in PBE+U (U = 4.38 eV on Mo).", "A method without structure_from relaxed the crystal itself. Its time sums all of its runs on this crystal, with any search of magnetic orders. A method with structure_from starts from that ground state, whose runs its time leaves out, and so does one with relaxed_again_from, which then relaxes the crystal by its own method. Runs on elements and free atoms, which many crystals share, are mostly left out too. Machines differ, so like runs' times can differ severalfold. K-points are counted before symmetry."], "notes_on_several_methods": [{"methods": ["B3LYP", "HSE06", "HSE06+D3", "HSEsol", "PBE0", "r²SCAN0", "r²SCANh"], "note": "The force constants come from a coarser k-mesh than usual, and are corrected by the change that r²SCAN shows between the two."}], "measured": [{"quantity": "static permittivity", "value": 10.79, "conditions": "by microwave dielectric measurement, on a sintered polycrystal", "source": "quoted by Groń et al., Journal of Nanoparticle Research, 2018"}, {"quantity": "refractive index along c", "value": 1.946, "conditions": "for light of 2,000 nm polarised along c, by minimum deviation in a prism, on a single crystal", "source": "Bond, Journal of Applied Physics, 1965"}, {"quantity": "refractive index in the basal plane", "value": 1.939, "conditions": "for light of 2,000 nm polarised in the basal plane, by minimum deviation in a prism, on a single crystal", "source": "Bond, Journal of Applied Physics, 1965"}], "calculated": {"the local density approximation": [{"method": "LDA", "program": "our DFT code", "structure_from": "LDA", "calculation": "the dielectric response", "qualified_as": {"refractive index along c": "of the electrons alone, at long wavelengths", "refractive index in the basal plane": "of the electrons alone, at long wavelengths"}, "values": {"static permittivity": 12.1, "refractive index along c": 2.07, "refractive index in the basal plane": 2.05}, "details": {"static permittivity": "a mean over directions, with 12.9 along a and 10.4 along c of the calculated I4_1/a cell"}, "minus_measured": {"static permittivity": 1.3, "refractive index along c": 0.12, "refractive index in the basal plane": 0.11}, "vCPU_hours": 0.55, "longest_run": "Our DFT code, LDA DFPT Γ-point phonons, permittivity and Born charges with their ground state (12 atoms, 75 k-points): 2.1 min on 16 vCPUs (Intel Xeon)"}], "GGAs": [{"method": "BLYP", "program": "our DFT code", "structure_from": "BLYP", "calculation": "the dielectric response", "qualified_as": {"refractive index along c": "of the electrons alone, at long wavelengths", "refractive index in the basal plane": "of the electrons alone, at long wavelengths"}, "values": {"static permittivity": 12.6, "refractive index along c": 1.94, "refractive index in the basal plane": 1.94}, "details": {"static permittivity": "a mean over directions, with 13.3 along a and 11.2 along c of the calculated I4_1/a cell"}, "minus_measured": {"static permittivity": 1.8, "refractive index along c": -0.01, "refractive index in the basal plane": 0.0}, "vCPU_hours": 0.22, "longest_run": "Our DFT code, BLYP DFPT Γ-point phonons, permittivity and Born charges with their ground state (12 atoms, 75 k-points): 49 s on 16 vCPUs (Intel Xeon)"}, {"method": "PBE", "program": "our DFT code", "structure_from": "PBE", "calculation": "the dielectric response", "qualified_as": {"refractive index along c": "of the electrons alone, at long wavelengths", "refractive index in the basal plane": "of the electrons alone, at long wavelengths"}, "values": {"static permittivity": 12.3, "refractive index along c": 1.97, "refractive index in the basal plane": 1.97}, "details": {"static permittivity": "a mean over directions, with 13.1 along a and 10.7 along c of the calculated I4_1/a cell"}, "minus_measured": {"static permittivity": 1.5, "refractive index along c": 0.02, "refractive index in the basal plane": 0.03}, "vCPU_hours": 0.15, "longest_run": "Our DFT code, PBE DFPT Γ-point phonons, permittivity and Born charges with their ground state (12 atoms, 75 k-points): 34 s on 16 vCPUs (Intel Xeon)"}, {"method": "PBEsol", "program": "our DFT code", "structure_from": "PBEsol", "calculation": "the dielectric response", "qualified_as": {"refractive index along c": "of the electrons alone, at long wavelengths", "refractive index in the basal plane": "of the electrons alone, at long wavelengths"}, "values": {"static permittivity": 11.9, "refractive index along c": 2.03, "refractive index in the basal plane": 2.02}, "details": {"static permittivity": "a mean over directions, with 12.8 along a and 10.3 along c of the calculated I4_1/a cell"}, "minus_measured": {"static permittivity": 1.1, "refractive index along c": 0.08, "refractive index in the basal plane": 0.08}, "vCPU_hours": 0.51, "longest_run": "Our DFT code, PBEsol DFPT Γ-point phonons, permittivity and Born charges with their ground state (12 atoms, 75 k-points): 1.9 min on 16 vCPUs (Intel Xeon)"}, {"method": "revPBE", "program": "our DFT code", "structure_from": "revPBE", "calculation": "the dielectric response", "qualified_as": {"refractive index along c": "of the electrons alone, at long wavelengths", "refractive index in the basal plane": "of the electrons alone, at long wavelengths"}, "values": {"static permittivity": 13.6, "refractive index along c": 1.93, "refractive index in the basal plane": 1.93}, "details": {"static permittivity": "a mean over directions, with 14.5 along a and 12 along c of the calculated I4_1/a cell"}, "minus_measured": {"static permittivity": 2.8, "refractive index along c": -0.02, "refractive index in the basal plane": -0.01}, "vCPU_hours": 0.22, "longest_run": "Our DFT code, revPBE DFPT Γ-point phonons, permittivity and Born charges with their ground state (12 atoms, 75 k-points): 49 s on 16 vCPUs (Intel Xeon)"}, {"method": "RPBE", "program": "our DFT code", "structure_from": "RPBE", "calculation": "the dielectric response", "qualified_as": {"refractive index along c": "of the electrons alone, at long wavelengths", "refractive index in the basal plane": "of the electrons alone, at long wavelengths"}, "values": {"static permittivity": 14.2, "refractive index along c": 1.92, "refractive index in the basal plane": 1.92}, "details": {"static permittivity": "a mean over directions, with 15 along a and 12.6 along c of the calculated I4_1/a cell"}, "minus_measured": {"static permittivity": 3.4, "refractive index along c": -0.03, "refractive index in the basal plane": -0.02}, "vCPU_hours": 0.2, "longest_run": "Our DFT code, RPBE DFPT Γ-point phonons, permittivity and Born charges with their ground state (12 atoms, 75 k-points): 46 s on 16 vCPUs (Intel Xeon)"}], "GGAs with dispersion forces": [{"method": "PBE+D3", "program": "our DFT code", "structure_from": "PBE+D3", "calculation": "the dielectric response", "qualified_as": {"refractive index along c": "of the electrons alone, at long wavelengths", "refractive index in the basal plane": "of the electrons alone, at long wavelengths"}, "values": {"static permittivity": 11.7, "refractive index along c": 2.0, "refractive index in the basal plane": 1.99}, "details": {"static permittivity": "a mean over directions, with 12.5 along a and 10.1 along c of the calculated I4_1/a cell"}, "minus_measured": {"static permittivity": 0.9, "refractive index along c": 0.05, "refractive index in the basal plane": 0.05}, "vCPU_hours": 0.16, "longest_run": "Our DFT code, PBE+D3 DFPT Γ-point phonons, permittivity and Born charges with their ground state (12 atoms, 75 k-points): 35 s on 16 vCPUs (Intel Xeon)"}, {"method": "revPBE+D3", "program": "our DFT code", "structure_from": "revPBE+D3", "calculation": "the dielectric response", "qualified_as": {"refractive index along c": "of the electrons alone, at long wavelengths", "refractive index in the basal plane": "of the electrons alone, at long wavelengths"}, "values": {"static permittivity": 11.7, "refractive index along c": 1.98, "refractive index in the basal plane": 1.98}, "details": {"static permittivity": "a mean over directions, with 12.6 along a and 10.1 along c of the calculated I4_1/a cell"}, "minus_measured": {"static permittivity": 0.9, "refractive index along c": 0.03, "refractive index in the basal plane": 0.04}, "vCPU_hours": 0.7, "longest_run": "Our DFT code, revPBE+D3 DFPT Γ-point phonons, permittivity and Born charges with their ground state (12 atoms, 75 k-points): 2.6 min on 16 vCPUs (Intel Xeon)"}], "meta-GGAs": [{"method": "r²SCAN", "program": "our DFT code", "structure_from": "r²SCAN", "calculation": "the dielectric response", "qualified_as": {"refractive index along c": "of the electrons alone, at long wavelengths", "refractive index in the basal plane": "of the electrons alone, at long wavelengths"}, "values": {"static permittivity": 10.9, "refractive index along c": 1.94, "refractive index in the basal plane": 1.93}, "details": {"static permittivity": "a mean over directions, with 11.6 along a and 9.45 along c of the calculated I4_1/a cell"}, "minus_measured": {"static permittivity": 0.1, "refractive index along c": -0.01, "refractive index in the basal plane": -0.01}, "vCPU_hours": 1.1, "longest_run": "Our DFT code, r²SCAN DFPT Γ-point phonons, permittivity and Born charges with their ground state (12 atoms, 75 k-points): 4.0 min on 16 vCPUs (Intel Xeon)"}, {"method": "r²SCAN", "program": "VASP 6.6.1", "structure_from": "r²SCAN", "calculation": "the dielectric response", "qualified_as": {"refractive index along c": "of the electrons alone, at long wavelengths", "refractive index in the basal plane": "of the electrons alone, at long wavelengths"}, "notes": ["VASP calculated the response to a field from finite fields, and the vibrations at Γ from displacements in r²SCAN, for the crystal as our DFT code relaxed it."], "values": {"static permittivity": 10.9, "refractive index along c": 1.94, "refractive index in the basal plane": 1.93}, "details": {"static permittivity": "a mean over directions, with 11.6 along a and 9.52 along c of the calculated I4_1/a cell"}, "minus_measured": {"static permittivity": 0.1, "refractive index along c": -0.01, "refractive index in the basal plane": -0.01}}, {"method": "r²SCAN+D3", "program": "our DFT code", "structure_from": "r²SCAN+D3", "calculation": "the dielectric response", "qualified_as": {"refractive index along c": "of the electrons alone, at long wavelengths", "refractive index in the basal plane": "of the electrons alone, at long wavelengths"}, "values": {"static permittivity": 10.8, "refractive index along c": 1.95, "refractive index in the basal plane": 1.94}, "details": {"static permittivity": "a mean over directions, with 11.5 along a and 9.35 along c of the calculated I4_1/a cell"}, "minus_measured": {"static permittivity": 0.0, "refractive index along c": 0.0, "refractive index in the basal plane": 0.0}, "vCPU_hours": 0.73, "longest_run": "Our DFT code, r²SCAN+D3 DFPT Γ-point phonons, permittivity and Born charges with their ground state (12 atoms, 75 k-points): 2.8 min on 16 vCPUs (Intel Xeon)"}, {"method": "r²SCAN+D4", "program": "our DFT code", "structure_from": "r²SCAN+D4", "calculation": "the dielectric response", "values": {"static permittivity": 10.8}, "details": {"static permittivity": "a mean over directions, with 11.5 along a and 9.37 along c of the calculated I4_1/a cell"}, "minus_measured": {"static permittivity": 0.0}, "vCPU_hours": 0.37, "longest_run": "Our DFT code, r²SCAN+D4 finite-difference Γ-point phonons with their ground state (12 atoms, 75 k-points): 54 s on 16 vCPUs (Intel Xeon)", "time_is_shared_with": ["r²SCAN, of the electrons alone, at long wavelengths"]}, {"method": "r²SCAN+rVV10", "program": "our DFT code", "structure_from": "r²SCAN+rVV10", "calculation": "the dielectric response", "values": {"static permittivity": 10.8}, "details": {"static permittivity": "a mean over directions, with 11.5 along a and 9.34 along c of the calculated I4_1/a cell"}, "minus_measured": {"static permittivity": 0.0}, "vCPU_hours": 2.1, "longest_run": "Our DFT code, r²SCAN+rVV10 finite-difference Γ-point phonons with their ground state (12 atoms, 75 k-points): 7.4 min on 16 vCPUs (Intel Xeon)", "time_is_shared_with": ["r²SCAN, of the electrons alone, at long wavelengths"]}, {"method": "r²SCAN, of the electrons alone, at long wavelengths", "program": "our DFT code", "structure_from": "r²SCAN+rVV10", "calculation": "the dielectric response", "values": {"refractive index along c": 1.95, "refractive index in the basal plane": 1.95}, "minus_measured": {"refractive index along c": 0.0, "refractive index in the basal plane": 0.01}, "vCPU_hours": 2.1, "longest_run": "Our DFT code, r²SCAN+rVV10 finite-difference Γ-point phonons with their ground state (12 atoms, 75 k-points): 7.4 min on 16 vCPUs (Intel Xeon)", "time_is_shared_with": ["r²SCAN+rVV10"]}, {"method": "r²SCAN, of the electrons alone, at long wavelengths", "program": "our DFT code", "structure_from": "r²SCAN+D4", "calculation": "the dielectric response", "values": {"refractive index along c": 1.94, "refractive index in the basal plane": 1.94}, "minus_measured": {"refractive index along c": -0.01, "refractive index in the basal plane": 0.0}, "vCPU_hours": 0.37, "longest_run": "Our DFT code, r²SCAN+D4 finite-difference Γ-point phonons with their ground state (12 atoms, 75 k-points): 54 s on 16 vCPUs (Intel Xeon)", "time_is_shared_with": ["r²SCAN+D4"]}], "functionals with a Hubbard U": [{"method": "PBE+U", "program": "our DFT code", "structure_from": "PBE+U", "calculation": "the dielectric response", "qualified_as": {"refractive index along c": "of the electrons alone, at long wavelengths", "refractive index in the basal plane": "of the electrons alone, at long wavelengths"}, "values": {"static permittivity": 12.4, "refractive index along c": 1.97, "refractive index in the basal plane": 1.97}, "details": {"static permittivity": "a mean over directions, with 13.1 along a and 10.9 along c of the calculated I4_1/a cell"}, "minus_measured": {"static permittivity": 1.6, "refractive index along c": 0.02, "refractive index in the basal plane": 0.03}, "vCPU_hours": 0.48, "longest_run": "Our DFT code, PBE+U DFPT Γ-point phonons, permittivity and Born charges with their ground state (12 atoms, 75 k-points): 1.8 min on 16 vCPUs (Intel Xeon)"}], "hybrid functionals": [{"method": "B3LYP", "program": "our DFT code", "structure_from": "B3LYP", "calculation": "the dielectric response", "qualified_as": {"refractive index along c": "of the electrons alone, at long wavelengths", "refractive index in the basal plane": "of the electrons alone, at long wavelengths"}, "values": {"static permittivity": 11.3, "refractive index along c": 1.86, "refractive index in the basal plane": 1.86}, "details": {"static permittivity": "a mean over directions, with 11.9 along a and 10.1 along c of the calculated I4_1/a cell"}, "minus_measured": {"static permittivity": 0.5, "refractive index along c": -0.09, "refractive index in the basal plane": -0.08}, "vCPU_hours": 3.9, "longest_run": "Our DFT code, B3LYP DFPT Γ-point phonons with their ground state (12 atoms, 32 k-points): 4.7 min on 16 vCPUs (Intel Xeon)"}, {"method": "HSE06", "program": "our DFT code", "structure_from": "HSE06", "calculation": "the dielectric response", "qualified_as": {"refractive index along c": "of the electrons alone, at long wavelengths", "refractive index in the basal plane": "of the electrons alone, at long wavelengths"}, "values": {"static permittivity": 11.1, "refractive index along c": 1.87, "refractive index in the basal plane": 1.87}, "details": {"static permittivity": "a mean over directions, with 11.8 along a and 9.74 along c of the calculated I4_1/a cell"}, "minus_measured": {"static permittivity": 0.3, "refractive index along c": -0.08, "refractive index in the basal plane": -0.07}, "vCPU_hours": 2.9, "longest_run": "Our DFT code, HSE06 DFPT Γ-point phonons with their ground state (12 atoms, 32 k-points): 4.2 min on 16 vCPUs (Intel Xeon)"}, {"method": "HSE06+D3", "program": "our DFT code", "structure_from": "HSE06+D3", "calculation": "the dielectric response", "qualified_as": {"refractive index along c": "of the electrons alone, at long wavelengths", "refractive index in the basal plane": "of the electrons alone, at long wavelengths"}, "values": {"static permittivity": 10.7, "refractive index along c": 1.89, "refractive index in the basal plane": 1.89}, "details": {"static permittivity": "a mean over directions, with 11.4 along a and 9.24 along c of the calculated I4_1/a cell"}, "minus_measured": {"static permittivity": -0.1, "refractive index along c": -0.06, "refractive index in the basal plane": -0.05}, "vCPU_hours": 7.1, "longest_run": "Our DFT code, HSE06+D3 DFPT Γ-point phonons with their ground state (12 atoms, 32 k-points): 17 min on 16 vCPUs (Intel Xeon)"}, {"method": "HSEsol", "program": "our DFT code", "structure_from": "HSEsol", "calculation": "the dielectric response", "qualified_as": {"refractive index along c": "of the electrons alone, at long wavelengths", "refractive index in the basal plane": "of the electrons alone, at long wavelengths"}, "values": {"static permittivity": 10.9, "refractive index along c": 1.9, "refractive index in the basal plane": 1.9}, "details": {"static permittivity": "a mean over directions, with 11.6 along a and 9.5 along c of the calculated I4_1/a cell"}, "minus_measured": {"static permittivity": 0.1, "refractive index along c": -0.05, "refractive index in the basal plane": -0.04}, "vCPU_hours": 2.7, "longest_run": "Our DFT code, HSEsol DFPT Γ-point phonons with their ground state (12 atoms, 32 k-points): 5.0 min on 16 vCPUs (Intel Xeon)"}, {"method": "PBE0", "program": "our DFT code", "structure_from": "PBE0", "calculation": "the dielectric response", "qualified_as": {"refractive index along c": "of the electrons alone, at long wavelengths", "refractive index in the basal plane": "of the electrons alone, at long wavelengths"}, "values": {"static permittivity": 11.1, "refractive index along c": 1.87, "refractive index in the basal plane": 1.87}, "details": {"static permittivity": "a mean over directions, with 11.7 along a and 9.67 along c of the calculated I4_1/a cell"}, "minus_measured": {"static permittivity": 0.3, "refractive index along c": -0.08, "refractive index in the basal plane": -0.07}, "vCPU_hours": 4.6, "longest_run": "Our DFT code, PBE0 DFPT Γ-point phonons with their ground state (12 atoms, 32 k-points): 15 min on 16 vCPUs (Intel Xeon)"}, {"method": "r²SCAN with independent particles and HSE06's gap, at 589 nm", "program": "our DFT code", "structure_from": "r²SCAN", "calculation": "an absorption spectrum", "qualified_as": {"refractive index": "a mean over directions; not at the measured wavelength"}, "values": {"refractive index": 2.11}, "vCPU_hours": 0.23, "longest_run": "Our DFT code, r²SCAN single point with independent-particle optics (12 atoms, 128 k-points, 55 empty bands): 1.8 min on 4 vCPUs (Intel Xeon)", "time_is_shared_with": ["r²SCAN with independent particles and HSE06's gap, at long wavelengths"]}, {"method": "r²SCAN with independent particles and HSE06's gap, at long wavelengths", "program": "our DFT code", "structure_from": "r²SCAN", "calculation": "an absorption spectrum", "qualified_as": {"refractive index": "a mean over directions"}, "values": {"refractive index": 2.06}, "vCPU_hours": 0.23, "longest_run": "Our DFT code, r²SCAN single point with independent-particle optics (12 atoms, 128 k-points, 55 empty bands): 1.8 min on 4 vCPUs (Intel Xeon)", "time_is_shared_with": ["r²SCAN with independent particles and HSE06's gap, at 589 nm"]}, {"method": "r²SCAN0", "program": "our DFT code", "structure_from": "r²SCAN0", "calculation": "the dielectric response", "qualified_as": {"refractive index along c": "of the electrons alone, at long wavelengths", "refractive index in the basal plane": "of the electrons alone, at long wavelengths"}, "values": {"static permittivity": 10.3, "refractive index along c": 1.85, "refractive index in the basal plane": 1.85}, "details": {"static permittivity": "a mean over directions, with 10.9 along a and 8.96 along c of the calculated I4_1/a cell"}, "minus_measured": {"static permittivity": -0.5, "refractive index along c": -0.1, "refractive index in the basal plane": -0.09}, "vCPU_hours": 3.4, "longest_run": "Our DFT code, r²SCAN0 DFPT Γ-point phonons with their ground state (12 atoms, 32 k-points): 6.5 min on 16 vCPUs (Intel Xeon)"}, {"method": "r²SCANh", "program": "our DFT code", "structure_from": "r²SCANh", "calculation": "the dielectric response", "qualified_as": {"refractive index along c": "of the electrons alone, at long wavelengths", "refractive index in the basal plane": "of the electrons alone, at long wavelengths"}, "values": {"static permittivity": 10.6, "refractive index along c": 1.89, "refractive index in the basal plane": 1.89}, "details": {"static permittivity": "a mean over directions, with 11.2 along a and 9.19 along c of the calculated I4_1/a cell"}, "minus_measured": {"static permittivity": -0.2, "refractive index along c": -0.06, "refractive index in the basal plane": -0.05}, "vCPU_hours": 5.3, "longest_run": "Our DFT code, r²SCANh DFPT Γ-point phonons with their ground state (12 atoms, 32 k-points): 13 min on 16 vCPUs (Intel Xeon)"}]}}